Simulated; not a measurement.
{"formula": "Ca5(PO4)3F", "space_group": "P6_3/m", "property": "heat capacity and entropy", "units": {"heat capacity": "J/(K·mol of atoms)", "standard entropy": "J/(K·mol of atoms)"}, "notes": ["A measured heat capacity is at constant pressure, and so tends to lie above one at constant volume. It also includes any share of the spins and of the conduction electrons.", "A measured entropy includes any share of the spins and of the conduction electrons, and what expansion adds, which a value at a fixed volume leaves out.", "The starting structure is a measured one from the Crystallography Open Database, with 42 atoms in the primitive cell.", "A method without structure_from relaxed the crystal itself. Its time sums all of its runs on this crystal, with any search of magnetic orders. A method with structure_from starts from that ground state, whose runs its time leaves out, and so does one with relaxed_again_from, which then relaxes the crystal by its own method. Runs on elements and free atoms, which many crystals share, are mostly left out too. Machines differ, so like runs' times can differ severalfold. K-points are counted before symmetry."], "measured": [{"quantity": "heat capacity", "value": 17.9, "conditions": "at 298 K", "source": "assessed by Robie and Hemingway, U.S. Geological Survey Bulletin 2131, 1995"}, {"quantity": "standard entropy", "value": 18.47, "conditions": "at 298 K", "source": "assessed by Robie and Hemingway, U.S. Geological Survey Bulletin 2131, 1995"}], "calculated": {"learned potentials": [{"method": "PET-MAD, quasi-harmonic to first order, at constant pressure, on a structure that the potential relaxed and DFT didn't, at 300 K", "program": "the learned potential PET-MAD", "relaxed_again_from": "r²SCAN", "calculation": "quasi-harmonic phonons in a learned potential", "values": {"heat capacity": 17.9}, "minus_measured": {"heat capacity": 0.0}, "vCPU_hours": 1.8, "longest_run": "The learned potential PET-MAD, relaxation, and quasi-harmonic phonons in supercells (42-atom unit cell): 6.8 min on 16 vCPUs (AMD EPYC)"}, {"method": "PET-OMAD, quasi-harmonic to first order, at constant pressure, on a structure that the potential relaxed and DFT didn't, at 300 K", "program": "the learned potential PET-OMAD", "relaxed_again_from": "r²SCAN", "calculation": "quasi-harmonic phonons in a learned potential", "values": {"heat capacity": 18.3}, "minus_measured": {"heat capacity": 0.4}, "vCPU_hours": 1.3, "longest_run": "The learned potential PET-OMAD, relaxation, and quasi-harmonic phonons in supercells (42-atom unit cell): 4.8 min on 16 vCPUs (AMD EPYC)"}, {"method": "PET-OMat, quasi-harmonic to first order, at constant pressure, on a structure that the potential relaxed and DFT didn't, at 300 K", "program": "the learned potential PET-OMat", "relaxed_again_from": "r²SCAN", "calculation": "quasi-harmonic phonons in a learned potential", "values": {"heat capacity": 18.3}, "minus_measured": {"heat capacity": 0.4}, "vCPU_hours": 0.93, "longest_run": "The learned potential PET-OMat, relaxation, and quasi-harmonic phonons in supercells (42-atom unit cell): 3.4 min on 16 vCPUs (Intel Xeon)"}], "GGAs": [{"method": "PBEsol, quasi-harmonic to first order, at constant pressure, with the electrons' part, if any, at 300 K, on the crystal relaxed again in that", "program": "The DFT code; the learned potential PET-OMAD; the learned potential PET-MAD; the learned potential PET-OMat", "relaxed_again_from": "r²SCAN", "calculation": "quasi-harmonic phonons", "notes": ["Learned potentials only chose its wavevectors and screened its stability."], "values": {"heat capacity": 18.0}, "minus_measured": {"heat capacity": 0.1}, "vCPU_hours": 36, "longest_run": "PBEsol single point (84 atoms, 12 k-points): 87 s on 16 vCPUs (Intel Xeon)"}], "meta-GGAs": [{"method": "r²SCAN, quasi-harmonic to first order, at constant pressure, with the electrons' part, if any, at 300 K", "program": "The DFT code; the learned potential PET-OMAD; the learned potential PET-MAD; the learned potential PET-OMat", "structure_from": "r²SCAN", "calculation": "quasi-harmonic phonons", "notes": ["Learned potentials only chose its wavevectors and screened its stability."], "values": {"heat capacity": 17.8}, "minus_measured": {"heat capacity": -0.1}, "vCPU_hours": 50, "longest_run": "r²SCAN single point (84 atoms, 12 k-points): 2.0 min on 16 vCPUs (Intel Xeon)"}]}}